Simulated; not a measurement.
{"formula": "SbTeI", "space_group": "C2/m", "property": "cell", "units": {"volume": "Å³ per atom", "a": "Å", "b": "Å", "c": "Å", "β": "degrees"}, "notes": ["The measured volume is a single paper's, mostly at room temperature, and other papers' can differ from it by 1 or 2%.", "A calculated cell leaves out zero-point and thermal expansion, unless its method names them.", "The starting structure is a measured one from the Crystallography Open Database, with 6 atoms in the primitive cell.", "It is sometimes given in P-1, a subgroup of this structure's C2/m.", "The measured cell has been carried to the calculated one's setting, which needn't be its paper's.", "A method without structure_from relaxed the crystal itself. Its time sums all of its runs on this crystal, with any search of magnetic orders. A method with structure_from starts from that ground state, whose runs its time leaves out, and so does one with relaxed_again_from, which then relaxes the crystal by its own method. Runs on elements and free atoms, which many crystals share, are mostly left out too. Machines differ, so like runs' times can differ severalfold. K-points are counted before symmetry."], "caution": "Some of these results are doubtful; see the notes after them.", "measured": [{"quantity": "volume", "value": 34.63, "conditions": "at an unlisted temperature", "source": "Ibanez et al., Journal of Solid State Chemistry, 1983; COD 1008205"}, {"quantity": "a", "value": 13.676, "conditions": "at an unlisted temperature", "source": "Ibanez et al., Journal of Solid State Chemistry, 1983; COD 1008205"}, {"quantity": "b", "value": 4.228, "conditions": "at an unlisted temperature", "source": "Ibanez et al., Journal of Solid State Chemistry, 1983; COD 1008205"}, {"quantity": "c", "value": 9.194, "conditions": "at an unlisted temperature", "source": "Ibanez et al., Journal of Solid State Chemistry, 1983; COD 1008205"}, {"quantity": "β", "value": 128.59, "conditions": "at an unlisted temperature", "source": "Ibanez et al., Journal of Solid State Chemistry, 1983; COD 1008205"}], "calculated": {"the local density approximation": [{"method": "LDA", "program": "our DFT code", "values": {"volume": 32.95, "a": 13.43, "b": 4.173, "c": 8.999, "β": 128.38}, "minus_measured": {"volume": -1.68, "a": -0.246, "b": -0.055, "c": -0.195, "β": -0.21}, "volume_above_measured_percent": -4.8, "vCPU_hours": 0.21, "longest_run": "Our DFT code, LDA single point with band energies (6 atoms, 135 k-points, bands at 184 k-points): 39 s on 4 vCPUs (Intel Xeon)"}], "GGAs": [{"method": "AM05", "program": "VASP 6.6.1", "values": {"volume": 39.17, "a": 15.479, "b": 4.229, "c": 9.839, "β": 133.12}, "minus_measured": {"volume": 4.54, "a": 1.803, "b": 0.001, "c": 0.645, "β": 4.53}, "volume_above_measured_percent": 13.1}, {"method": "BLYP", "program": "our DFT code", "caution": "Some of these results are doubtful; see the notes after them.", "values": {"volume": 71.85}, "minus_measured": {"volume": 37.22}, "volume_above_measured_percent": 107.5, "vCPU_hours": 0.73, "longest_run": "Our DFT code, BLYP relaxation, unconverged (6 atoms, 81 k-points, 30 steps): 2.0 min on 4 vCPUs (AMD EPYC)"}, {"method": "PBE", "program": "VASP 6.6.1", "values": {"volume": 39.75, "a": 15.063, "b": 4.301, "c": 9.827, "β": 131.48}, "minus_measured": {"volume": 5.12, "a": 1.387, "b": 0.073, "c": 0.633, "β": 2.89}, "volume_above_measured_percent": 14.8}, {"method": "PBE", "program": "our DFT code", "values": {"volume": 39.76, "a": 15.062, "b": 4.302, "c": 9.821, "β": 131.43}, "minus_measured": {"volume": 5.13, "a": 1.386, "b": 0.074, "c": 0.627, "β": 2.84}, "volume_above_measured_percent": 14.8, "vCPU_hours": 0.14, "longest_run": "Our DFT code, PBE relaxation (6 atoms, 81 k-points, 14 steps): 45 s on 4 vCPUs (AMD EPYC)"}, {"method": "PBEsol", "program": "our DFT code", "values": {"volume": 34.38, "a": 13.767, "b": 4.206, "c": 9.164, "β": 128.96}, "minus_measured": {"volume": -0.25, "a": 0.091, "b": -0.022, "c": -0.03, "β": 0.37}, "volume_above_measured_percent": -0.7, "vCPU_hours": 0.16, "longest_run": "Our DFT code, PBEsol single point with band energies (6 atoms, 120 k-points, bands at 183 k-points): 43 s on 4 vCPUs (Intel Xeon)"}, {"method": "PBEsol", "program": "VASP 6.6.1", "values": {"volume": 34.4, "a": 13.766, "b": 4.207, "c": 9.162, "β": 128.91}, "minus_measured": {"volume": -0.23, "a": 0.09, "b": -0.021, "c": -0.032, "β": 0.32}, "volume_above_measured_percent": -0.7}, {"method": "revPBE", "program": "our DFT code", "caution": "Some of these results are doubtful; see the notes after them.", "values": {"volume": 53.7, "a": 19.453, "b": 4.366, "c": 11.656, "β": 139.39}, "minus_measured": {"volume": 19.07, "a": 5.777, "b": 0.138, "c": 2.462, "β": 10.8}, "volume_above_measured_percent": 55.1, "vCPU_hours": 0.29, "longest_run": "Our DFT code, revPBE relaxation, unconverged (6 atoms, 81 k-points, 30 steps): 2.1 min on 4 vCPUs (AMD EPYC)"}, {"method": "RPBE", "program": "our DFT code", "caution": "Some of these results are doubtful; see the notes after them.", "values": {"volume": 51.51, "a": 17.957, "b": 4.397, "c": 11.353, "β": 136.4}, "minus_measured": {"volume": 16.88, "a": 4.281, "b": 0.169, "c": 2.159, "β": 7.81}, "volume_above_measured_percent": 48.8, "vCPU_hours": 0.55, "longest_run": "Our DFT code, RPBE relaxation, unconverged (6 atoms, 81 k-points, 30 steps): 5.7 min on 4 vCPUs (Intel Xeon)"}], "GGAs with dispersion forces": [{"method": "BEEF-vdW", "program": "VASP 6.6.1", "values": {"volume": 40.48, "a": 14.881, "b": 4.346, "c": 9.876, "β": 130.49}, "minus_measured": {"volume": 5.85, "a": 1.205, "b": 0.118, "c": 0.682, "β": 1.9}, "volume_above_measured_percent": 16.9}, {"method": "optB86b-vdW", "program": "VASP 6.6.1", "values": {"volume": 35.29, "a": 13.789, "b": 4.244, "c": 9.252, "β": 128.54}, "minus_measured": {"volume": 0.66, "a": 0.113, "b": 0.016, "c": 0.058, "β": -0.05}, "volume_above_measured_percent": 1.9}, {"method": "optB88-vdW", "program": "VASP 6.6.1", "values": {"volume": 36.41, "a": 13.903, "b": 4.286, "c": 9.366, "β": 128.47}, "minus_measured": {"volume": 1.78, "a": 0.227, "b": 0.058, "c": 0.172, "β": -0.12}, "volume_above_measured_percent": 5.1}, {"method": "PBE+D3", "program": "our DFT code", "values": {"volume": 34.26, "a": 13.631, "b": 4.212, "c": 9.142, "β": 128.44}, "minus_measured": {"volume": -0.37, "a": -0.045, "b": -0.016, "c": -0.052, "β": -0.15}, "volume_above_measured_percent": -1.1, "vCPU_hours": 0.33, "longest_run": "Our DFT code, PBE+D3 relaxation (6 atoms, 81 k-points, 12 steps): 98 s on 4 vCPUs (Intel Xeon)"}, {"method": "rev-vdW-DF2", "program": "VASP 6.6.1", "values": {"volume": 35.47, "a": 13.794, "b": 4.253, "c": 9.267, "β": 128.48}, "minus_measured": {"volume": 0.84, "a": 0.118, "b": 0.025, "c": 0.073, "β": -0.11}, "volume_above_measured_percent": 2.4}, {"method": "revPBE+D3", "program": "our DFT code", "values": {"volume": 33.16, "a": 13.432, "b": 4.176, "c": 9.021, "β": 128.15}, "minus_measured": {"volume": -1.47, "a": -0.244, "b": -0.052, "c": -0.173, "β": -0.44}, "volume_above_measured_percent": -4.2, "vCPU_hours": 0.17, "longest_run": "Our DFT code, revPBE+D3 relaxation (6 atoms, 81 k-points, 13 steps): 43 s on 4 vCPUs (AMD EPYC)"}, {"method": "rVV10", "program": "VASP 6.6.1", "values": {"volume": 36.92, "a": 13.848, "b": 4.327, "c": 9.375, "β": 127.94}, "minus_measured": {"volume": 2.29, "a": 0.172, "b": 0.099, "c": 0.181, "β": -0.65}, "volume_above_measured_percent": 6.6}, {"method": "vdW-DF-cx", "program": "VASP 6.6.1", "values": {"volume": 34.33, "a": 13.669, "b": 4.211, "c": 9.143, "β": 128.49}, "minus_measured": {"volume": -0.3, "a": -0.007, "b": -0.017, "c": -0.051, "β": -0.1}, "volume_above_measured_percent": -0.9}, {"method": "vdW-DF2", "program": "VASP 6.6.1", "values": {"volume": 41.66, "a": 14.418, "b": 4.472, "c": 9.859, "β": 128.14}, "minus_measured": {"volume": 7.03, "a": 0.742, "b": 0.244, "c": 0.665, "β": -0.45}, "volume_above_measured_percent": 20.3}, {"method": "vdW-DF3-opt2", "program": "VASP 6.6.1", "values": {"volume": 35.07, "a": 13.719, "b": 4.243, "c": 9.22, "β": 128.36}, "minus_measured": {"volume": 0.44, "a": 0.043, "b": 0.015, "c": 0.026, "β": -0.23}, "volume_above_measured_percent": 1.3}], "meta-GGAs": [{"method": "LAK", "program": "VASP 6.6.1", "values": {"volume": 40.07, "a": 14.38, "b": 4.389, "c": 9.826, "β": 129.16}, "minus_measured": {"volume": 5.44, "a": 0.704, "b": 0.161, "c": 0.632, "β": 0.57}, "volume_above_measured_percent": 15.7}, {"method": "MS2", "program": "VASP 6.6.1", "values": {"volume": 36.34, "a": 14.344, "b": 4.238, "c": 9.442, "β": 130.56}, "minus_measured": {"volume": 1.71, "a": 0.668, "b": 0.01, "c": 0.248, "β": 1.97}, "volume_above_measured_percent": 4.9}, {"method": "OFR2", "program": "VASP 6.6.1", "values": {"volume": 35.17, "a": 13.89, "b": 4.223, "c": 9.309, "β": 129.39}, "minus_measured": {"volume": 0.54, "a": 0.214, "b": -0.005, "c": 0.115, "β": 0.8}, "volume_above_measured_percent": 1.6}, {"method": "revTPSS", "program": "VASP 6.6.1", "values": {"volume": 35.83, "a": 14.168, "b": 4.225, "c": 9.334, "β": 129.68}, "minus_measured": {"volume": 1.2, "a": 0.492, "b": -0.003, "c": 0.14, "β": 1.09}, "volume_above_measured_percent": 3.5}, {"method": "r²SCAN", "program": "our DFT code", "values": {"volume": 37.79, "a": 14.339, "b": 4.289, "c": 9.625, "β": 130}, "minus_measured": {"volume": 3.16, "a": 0.663, "b": 0.061, "c": 0.431, "β": 1.41}, "volume_above_measured_percent": 9.1, "vCPU_hours": 0.18, "longest_run": "Our DFT code, r²SCAN relaxation (6 atoms, 81 k-points, 11 steps): 56 s on 4 vCPUs (AMD EPYC)"}, {"method": "r²SCAN", "program": "VASP 6.6.1", "values": {"volume": 37.8, "a": 14.344, "b": 4.289, "c": 9.621, "β": 129.97}, "minus_measured": {"volume": 3.17, "a": 0.668, "b": 0.061, "c": 0.427, "β": 1.38}, "volume_above_measured_percent": 9.2}, {"method": "r²SCAN", "program": "ABINIT 10.8.3", "values": {"volume": 37.76, "a": 14.335, "b": 4.289, "c": 9.618, "β": 129.98}, "minus_measured": {"volume": 3.13, "a": 0.659, "b": 0.061, "c": 0.424, "β": 1.39}, "volume_above_measured_percent": 9.0}, {"method": "r²SCAN+D3", "program": "our DFT code", "values": {"volume": 35.84, "a": 13.894, "b": 4.254, "c": 9.38, "β": 129.12}, "minus_measured": {"volume": 1.21, "a": 0.218, "b": 0.026, "c": 0.186, "β": 0.53}, "volume_above_measured_percent": 3.5, "vCPU_hours": 0.19, "longest_run": "Our DFT code, r²SCAN+D3 relaxation (6 atoms, 81 k-points, 12 steps): 59 s on 4 vCPUs (AMD EPYC)"}, {"method": "r²SCAN+D4", "program": "our DFT code", "values": {"volume": 36.27, "a": 13.987, "b": 4.263, "c": 9.434, "β": 129.3}, "minus_measured": {"volume": 1.64, "a": 0.311, "b": 0.035, "c": 0.24, "β": 0.71}, "volume_above_measured_percent": 4.8, "vCPU_hours": 0.2, "longest_run": "Our DFT code, r²SCAN+D4 relaxation (6 atoms, 81 k-points, 12 steps): 56 s on 4 vCPUs (AMD EPYC)"}, {"method": "r²SCAN+rVV10", "program": "our DFT code", "values": {"volume": 35.69, "a": 13.865, "b": 4.25, "c": 9.355, "β": 129.02}, "minus_measured": {"volume": 1.06, "a": 0.189, "b": 0.022, "c": 0.161, "β": 0.43}, "volume_above_measured_percent": 3.1, "vCPU_hours": 0.54, "longest_run": "Our DFT code, r²SCAN+rVV10 relaxation (6 atoms, 81 k-points, 12 steps): 62 s on 16 vCPUs (Intel Xeon)"}, {"method": "r²SCAN-L", "program": "VASP 6.6.1", "values": {"volume": 38.85, "a": 14.584, "b": 4.304, "c": 9.724, "β": 130.22}, "minus_measured": {"volume": 4.22, "a": 0.908, "b": 0.076, "c": 0.53, "β": 1.63}, "volume_above_measured_percent": 12.2}, {"method": "SCAN", "program": "VASP 6.6.1", "values": {"volume": 36.96, "a": 14.271, "b": 4.265, "c": 9.496, "β": 129.87}, "minus_measured": {"volume": 2.33, "a": 0.595, "b": 0.037, "c": 0.302, "β": 1.28}, "volume_above_measured_percent": 6.7}], "hybrid functionals": [{"method": "B3LYP", "program": "our DFT code", "caution": "Some of these results are doubtful; see the notes after them.", "values": {"volume": 58.64}, "minus_measured": {"volume": 24.01}, "volume_above_measured_percent": 69.3, "vCPU_hours": 10, "longest_run": "Our DFT code, B3LYP relaxation (6 atoms, 24 k-points, 14 steps): 23 min on 16 vCPUs (Intel Xeon)"}, {"method": "HSE06", "program": "our DFT code", "values": {"volume": 38.43, "a": 14.777, "b": 4.272, "c": 9.72, "β": 131.27}, "minus_measured": {"volume": 3.8, "a": 1.101, "b": 0.044, "c": 0.526, "β": 2.68}, "volume_above_measured_percent": 11.0, "vCPU_hours": 1.8, "longest_run": "Our DFT code, HSE06 relaxation (6 atoms, 24 k-points, 8 steps): 4.2 min on 16 vCPUs (Intel Xeon)"}, {"method": "HSE06+D3", "program": "our DFT code", "values": {"volume": 32.64, "a": 13.403, "b": 4.167, "c": 8.977, "β": 128.61}, "minus_measured": {"volume": -1.99, "a": -0.273, "b": -0.061, "c": -0.217, "β": 0.02}, "volume_above_measured_percent": -5.7, "vCPU_hours": 2.2, "longest_run": "Our DFT code, HSE06+D3 relaxation (6 atoms, 45 k-points, 8 steps): 4.2 min on 16 vCPUs (AMD EPYC)"}, {"method": "HSEsol", "program": "our DFT code", "values": {"volume": 34.88, "a": 13.9, "b": 4.214, "c": 9.254, "β": 129.46}, "minus_measured": {"volume": 0.25, "a": 0.224, "b": -0.014, "c": 0.06, "β": 0.87}, "volume_above_measured_percent": 0.7, "vCPU_hours": 1.9, "longest_run": "Our DFT code, HSEsol relaxation (6 atoms, 24 k-points, 9 steps): 4.8 min on 16 vCPUs (AMD EPYC)"}, {"method": "PBE0", "program": "our DFT code", "values": {"volume": 38.21, "a": 14.693, "b": 4.27, "c": 9.683, "β": 130.99}, "minus_measured": {"volume": 3.58, "a": 1.017, "b": 0.042, "c": 0.489, "β": 2.4}, "volume_above_measured_percent": 10.4, "vCPU_hours": 1.4, "longest_run": "Our DFT code, PBE0 relaxation (6 atoms, 24 k-points, 8 steps): 2.9 min on 16 vCPUs (AMD EPYC)"}, {"method": "r²SCAN0", "program": "our DFT code", "values": {"volume": 37.29, "a": 14.276, "b": 4.271, "c": 9.588, "β": 130.06}, "minus_measured": {"volume": 2.66, "a": 0.6, "b": 0.043, "c": 0.394, "β": 1.47}, "volume_above_measured_percent": 7.7, "vCPU_hours": 1.5, "longest_run": "Our DFT code, r²SCAN0 relaxation (6 atoms, 24 k-points, 6 steps): 3.3 min on 16 vCPUs (Intel Xeon)"}, {"method": "r²SCANh", "program": "our DFT code", "values": {"volume": 37.66, "a": 14.318, "b": 4.283, "c": 9.617, "β": 129.99}, "minus_measured": {"volume": 3.03, "a": 0.642, "b": 0.055, "c": 0.423, "β": 1.4}, "volume_above_measured_percent": 8.7, "vCPU_hours": 1.4, "longest_run": "Our DFT code, r²SCANh relaxation (6 atoms, 24 k-points, 5 steps): 3.1 min on 16 vCPUs (AMD EPYC)"}]}, "without_a_value": [{"methods": ["HSE06 in VASP"], "why": "It gave no result. The electrons did not reach self-consistency."}], "notes_on_the_results": {"notes_on_several_methods": [{"methods": ["BLYP", "revPBE", "RPBE", "B3LYP"], "note": "Its relaxation moved far from the starting structure, so its bonding may differ from the real crystal's."}, {"methods": ["BLYP", "revPBE", "RPBE", "B3LYP"], "note": "Its layers, chains or molecules are all but unbound in this functional, so its volume probably depends on where the relaxation stopped."}]}}